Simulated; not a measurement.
{"formula": "I", "space_group": "Cmce", "property": "stiffness", "units": {"bulk modulus": "GPa"}, "notes": ["Crystals usually soften as they warm, so a modulus that is measured at room temperature tends to lie below the true one at 0 K.", "The starting structure is a measured one from the Crystallography Open Database, with 4 atoms in the primitive cell.", "A method without structure_from relaxed the crystal itself. Its time sums all of its runs on this crystal, with any search of magnetic orders. A method with structure_from starts from that ground state, whose runs its time leaves out, and so does one with relaxed_again_from, which then relaxes the crystal by its own method. Runs on elements and free atoms, which many crystals share, are mostly left out too. Machines differ, so like runs' times can differ severalfold. K-points are counted before symmetry."], "measured": [{"quantity": "bulk modulus", "value": 8.1, "conditions": "give or take 0.5, by x-ray diffraction under compression, on a single crystal", "source": "Bykova et al., arXiv:2301.05657, 2023"}], "calculated": {"hybrid functionals": [{"method": "HSE06+D3, Hill's mean", "program": "dft", "structure_from": "HSE06+D3", "calculation": "small strains in HSE06", "notes": ["The DFT code strained the relaxed crystal in HSE06+D3. Its stresses are corrected for a coarse k-mesh by runs of r²SCAN+rVV10."], "values": {"bulk modulus": 14.4}, "minus_measured": {"bulk modulus": 6.3}, "vCPU_hours": 3.6, "longest_run": "HSE06+D3 relaxation in a fixed cell for the elastic constants (4 atoms, 30 k-points, 3 steps): 2.9 min on 16 vCPUs (AMD EPYC)", "time_is_shared_with": ["HSE06+D3, Reuss's bound, as under hydrostatic pressure"]}, {"method": "HSE06+D3, Reuss's bound, as under hydrostatic pressure", "program": "dft", "structure_from": "HSE06+D3", "calculation": "small strains in HSE06", "notes": ["The DFT code strained the relaxed crystal in HSE06+D3. Its stresses are corrected for a coarse k-mesh by runs of r²SCAN+rVV10."], "values": {"bulk modulus": 12.9}, "minus_measured": {"bulk modulus": 4.8}, "vCPU_hours": 3.6, "longest_run": "HSE06+D3 relaxation in a fixed cell for the elastic constants (4 atoms, 30 k-points, 3 steps): 2.9 min on 16 vCPUs (AMD EPYC)", "time_is_shared_with": ["HSE06+D3, Hill's mean"]}, {"method": "HSEsol, Hill's mean", "program": "dft", "structure_from": "HSEsol", "calculation": "small strains in a hybrid", "notes": ["The DFT code strained the relaxed crystal in HSEsol. Its stresses are corrected for a coarse k-mesh by runs of r²SCAN."], "values": {"bulk modulus": 10.4}, "minus_measured": {"bulk modulus": 2.3}, "vCPU_hours": 4.2, "longest_run": "HSEsol relaxation in a fixed cell for the elastic constants (4 atoms, 30 k-points, 4 steps): 3.5 min on 16 vCPUs (AMD EPYC)", "time_is_shared_with": ["HSEsol, Reuss's bound, as under hydrostatic pressure"]}, {"method": "HSEsol, Reuss's bound, as under hydrostatic pressure", "program": "dft", "structure_from": "HSEsol", "calculation": "small strains in a hybrid", "notes": ["The DFT code strained the relaxed crystal in HSEsol. Its stresses are corrected for a coarse k-mesh by runs of r²SCAN."], "values": {"bulk modulus": 7.61}, "minus_measured": {"bulk modulus": -0.49}, "vCPU_hours": 4.2, "longest_run": "HSEsol relaxation in a fixed cell for the elastic constants (4 atoms, 30 k-points, 4 steps): 3.5 min on 16 vCPUs (AMD EPYC)", "time_is_shared_with": ["HSEsol, Hill's mean"]}, {"method": "PBE0, Hill's mean", "program": "dft", "structure_from": "PBE0", "calculation": "small strains in a hybrid", "notes": ["The DFT code strained the relaxed crystal in PBE0. Its stresses are corrected for a coarse k-mesh by runs of r²SCAN."], "values": {"bulk modulus": 4.32}, "minus_measured": {"bulk modulus": -3.78}, "vCPU_hours": 2.2, "longest_run": "PBE0 relaxation in a fixed cell for the elastic constants (4 atoms, 32 k-points, 4 steps): 1.8 min on 16 vCPUs (AMD EPYC)", "time_is_shared_with": ["PBE0, Reuss's bound, as under hydrostatic pressure"]}, {"method": "PBE0, Reuss's bound, as under hydrostatic pressure", "program": "dft", "structure_from": "PBE0", "calculation": "small strains in a hybrid", "notes": ["The DFT code strained the relaxed crystal in PBE0. Its stresses are corrected for a coarse k-mesh by runs of r²SCAN."], "values": {"bulk modulus": 2.16}, "minus_measured": {"bulk modulus": -5.94}, "vCPU_hours": 2.2, "longest_run": "PBE0 relaxation in a fixed cell for the elastic constants (4 atoms, 32 k-points, 4 steps): 1.8 min on 16 vCPUs (AMD EPYC)", "time_is_shared_with": ["PBE0, Hill's mean"]}, {"method": "r²SCAN0, Hill's mean", "program": "dft", "structure_from": "r²SCAN0", "calculation": "small strains in a hybrid", "notes": ["The DFT code strained the relaxed crystal in r²SCAN0. Its stresses are corrected for a coarse k-mesh by runs of r²SCAN."], "values": {"bulk modulus": 7.9}, "minus_measured": {"bulk modulus": -0.2}, "vCPU_hours": 5.7, "longest_run": "r²SCAN0 relaxation in a fixed cell for the elastic constants (4 atoms, 30 k-points, 4 steps): 4.9 min on 16 vCPUs (AMD EPYC)", "time_is_shared_with": ["r²SCAN0, Reuss's bound, as under hydrostatic pressure"]}, {"method": "r²SCAN0, Reuss's bound, as under hydrostatic pressure", "program": "dft", "structure_from": "r²SCAN0", "calculation": "small strains in a hybrid", "notes": ["The DFT code strained the relaxed crystal in r²SCAN0. Its stresses are corrected for a coarse k-mesh by runs of r²SCAN."], "values": {"bulk modulus": 6.81}, "minus_measured": {"bulk modulus": -1.29}, "vCPU_hours": 5.7, "longest_run": "r²SCAN0 relaxation in a fixed cell for the elastic constants (4 atoms, 30 k-points, 4 steps): 4.9 min on 16 vCPUs (AMD EPYC)", "time_is_shared_with": ["r²SCAN0, Hill's mean"]}, {"method": "r²SCANh, Hill's mean", "program": "dft", "structure_from": "r²SCANh", "calculation": "small strains in a hybrid", "notes": ["The DFT code strained the relaxed crystal in r²SCANh. Its stresses are corrected for a coarse k-mesh by runs of r²SCAN."], "values": {"bulk modulus": 8.79}, "minus_measured": {"bulk modulus": 0.69}, "vCPU_hours": 2.3, "longest_run": "r²SCANh relaxation in a fixed cell for the elastic constants (4 atoms, 32 k-points, 4 steps): 1.7 min on 16 vCPUs (AMD EPYC)", "time_is_shared_with": ["r²SCANh, Reuss's bound, as under hydrostatic pressure"]}, {"method": "r²SCANh, Reuss's bound, as under hydrostatic pressure", "program": "dft", "structure_from": "r²SCANh", "calculation": "small strains in a hybrid", "notes": ["The DFT code strained the relaxed crystal in r²SCANh. Its stresses are corrected for a coarse k-mesh by runs of r²SCAN."], "values": {"bulk modulus": 7.15}, "minus_measured": {"bulk modulus": -0.95}, "vCPU_hours": 2.3, "longest_run": "r²SCANh relaxation in a fixed cell for the elastic constants (4 atoms, 32 k-points, 4 steps): 1.7 min on 16 vCPUs (AMD EPYC)", "time_is_shared_with": ["r²SCANh, Hill's mean"]}]}, "without_a_value": [{"methods": ["small strains in a hybrid, on B3LYP"], "why": "It ran, and gave no value of this that we count. Its report says: No moduli are given, since the strain ε₆ costs too little to tell whether the crystal is mechanically stable."}]}